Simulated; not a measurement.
{"formula": "OsB2", "space_group": "Pmmn", "property": "Sommerfeld coefficient", "units": {"Sommerfeld coefficient": "mJ/(mol K²)"}, "notes": ["A measured coefficient includes the enhancement of the electrons' mass by phonons and by spin fluctuations.", "The measured volume is a single paper's, mostly at room temperature, and other papers' can differ from it by 1 or 2%.", "A value from a ground state's bands leaves out spin–orbit coupling.", "The starting structure is a measured one from the Crystallography Open Database, with 6 atoms in the primitive cell.", "A method without structure_from relaxed the crystal itself. Its time sums all of its runs on this crystal, with any search of magnetic orders. A method with structure_from starts from that ground state, whose runs its time leaves out, and so does one with relaxed_again_from, which then relaxes the crystal by its own method. Runs on elements and free atoms, which many crystals share, are mostly left out too. Machines differ, so like runs' times can differ severalfold. K-points are counted before symmetry."], "measured": [{"quantity": "Sommerfeld coefficient", "value": 1.95, "conditions": "below 10 K, by heat capacity, on a single crystal", "source": "Singh et al., arXiv:1006.5651, 2010"}], "calculated": {"the local density approximation": [{"method": "LDA's bands alone, averaged over about 0.1 eV", "program": "our DFT code", "values": {"Sommerfeld coefficient": 1.41}, "minus_measured": {"Sommerfeld coefficient": -0.54}, "volume_above_measured_percent": -2.7, "vCPU_hours": 0.039, "longest_run": "Our DFT code, LDA relaxation (6 atoms, 700 k-points, 7 steps): 8 s on 4 vCPUs (AMD EPYC)"}], "GGAs": [{"method": "AM05's bands alone, averaged over about 0.1 eV", "program": "VASP 6.6.1", "values": {"Sommerfeld coefficient": 1.41}, "minus_measured": {"Sommerfeld coefficient": -0.54}, "volume_above_measured_percent": -1.5}, {"method": "BLYP's bands alone, averaged over about 0.1 eV", "program": "our DFT code", "values": {"Sommerfeld coefficient": 1.49}, "minus_measured": {"Sommerfeld coefficient": -0.46}, "volume_above_measured_percent": 4.8, "vCPU_hours": 0.046, "longest_run": "Our DFT code, BLYP relaxation (6 atoms, 672 k-points, 7 steps): 11 s on 4 vCPUs (AMD EPYC)"}, {"method": "PBE's bands alone, averaged over about 0.1 eV", "program": "our DFT code", "values": {"Sommerfeld coefficient": 1.45}, "minus_measured": {"Sommerfeld coefficient": -0.5}, "volume_above_measured_percent": 1.1, "vCPU_hours": 0.058, "longest_run": "Our DFT code, PBE relaxation (6 atoms, 672 k-points, 6 steps): 7 s on 4 vCPUs (AMD EPYC)"}, {"method": "PBEsol's bands alone, averaged over about 0.1 eV", "program": "our DFT code", "values": {"Sommerfeld coefficient": 1.42}, "minus_measured": {"Sommerfeld coefficient": -0.53}, "volume_above_measured_percent": -1.0, "vCPU_hours": 0.07, "longest_run": "Our DFT code, PBEsol relaxation (6 atoms, 672 k-points, 7 steps): 9 s on 4 vCPUs (AMD EPYC)"}, {"method": "revPBE's bands alone, averaged over about 0.1 eV", "program": "our DFT code", "values": {"Sommerfeld coefficient": 1.45}, "minus_measured": {"Sommerfeld coefficient": -0.5}, "volume_above_measured_percent": 2.1, "vCPU_hours": 0.06, "longest_run": "Our DFT code, revPBE relaxation (6 atoms, 672 k-points, 6 steps): 8 s on 4 vCPUs (AMD EPYC)"}, {"method": "RPBE's bands alone, averaged over about 0.1 eV", "program": "our DFT code", "values": {"Sommerfeld coefficient": 1.46}, "minus_measured": {"Sommerfeld coefficient": -0.49}, "volume_above_measured_percent": 2.4, "vCPU_hours": 0.069, "longest_run": "Our DFT code, RPBE relaxation (6 atoms, 672 k-points, 6 steps): 8 s on 4 vCPUs (AMD EPYC)"}], "GGAs with dispersion forces": [{"method": "BEEF-vdW's bands alone, averaged over about 0.1 eV", "program": "VASP 6.6.1", "values": {"Sommerfeld coefficient": 1.46}, "minus_measured": {"Sommerfeld coefficient": -0.49}, "volume_above_measured_percent": 1.3}, {"method": "optB86b-vdW's bands alone, averaged over about 0.1 eV", "program": "VASP 6.6.1", "values": {"Sommerfeld coefficient": 1.44}, "minus_measured": {"Sommerfeld coefficient": -0.51}, "volume_above_measured_percent": 0.7}, {"method": "optB88-vdW's bands alone, averaged over about 0.1 eV", "program": "VASP 6.6.1", "values": {"Sommerfeld coefficient": 1.46}, "minus_measured": {"Sommerfeld coefficient": -0.49}, "volume_above_measured_percent": 1.9}, {"method": "PBE+D3's bands alone, averaged over about 0.1 eV", "program": "our DFT code", "values": {"Sommerfeld coefficient": 1.44}, "minus_measured": {"Sommerfeld coefficient": -0.51}, "volume_above_measured_percent": -1.0, "vCPU_hours": 0.073, "longest_run": "Our DFT code, PBE+D3 relaxation (6 atoms, 672 k-points, 7 steps): 9 s on 4 vCPUs (AMD EPYC)"}, {"method": "rev-vdW-DF2's bands alone, averaged over about 0.1 eV", "program": "VASP 6.6.1", "values": {"Sommerfeld coefficient": 1.44}, "minus_measured": {"Sommerfeld coefficient": -0.51}, "volume_above_measured_percent": 0.6}, {"method": "revPBE+D3's bands alone, averaged over about 0.1 eV", "program": "our DFT code", "values": {"Sommerfeld coefficient": 1.43}, "minus_measured": {"Sommerfeld coefficient": -0.52}, "volume_above_measured_percent": -2.0, "vCPU_hours": 0.073, "longest_run": "Our DFT code, revPBE+D3 relaxation (6 atoms, 672 k-points, 7 steps): 8 s on 4 vCPUs (AMD EPYC)"}, {"method": "rVV10's bands alone, averaged over about 0.1 eV", "program": "VASP 6.6.1", "values": {"Sommerfeld coefficient": 1.53}, "minus_measured": {"Sommerfeld coefficient": -0.42}, "volume_above_measured_percent": 2.9}, {"method": "vdW-DF-cx's bands alone, averaged over about 0.1 eV", "program": "VASP 6.6.1", "values": {"Sommerfeld coefficient": 1.42}, "minus_measured": {"Sommerfeld coefficient": -0.53}, "volume_above_measured_percent": 0.2}, {"method": "vdW-DF2's bands alone, averaged over about 0.1 eV", "program": "VASP 6.6.1", "values": {"Sommerfeld coefficient": 1.56}, "minus_measured": {"Sommerfeld coefficient": -0.39}, "volume_above_measured_percent": 6.3}, {"method": "vdW-DF3-opt2's bands alone, averaged over about 0.1 eV", "program": "VASP 6.6.1", "values": {"Sommerfeld coefficient": 1.44}, "minus_measured": {"Sommerfeld coefficient": -0.51}, "volume_above_measured_percent": 0.4}], "meta-GGAs": [{"method": "LAK's bands alone, averaged over about 0.1 eV", "program": "VASP 6.6.1", "values": {"Sommerfeld coefficient": 1.27}, "minus_measured": {"Sommerfeld coefficient": -0.68}, "volume_above_measured_percent": 1.3}, {"method": "MS2's bands alone, averaged over about 0.1 eV", "program": "VASP 6.6.1", "values": {"Sommerfeld coefficient": 1.41}, "minus_measured": {"Sommerfeld coefficient": -0.54}, "volume_above_measured_percent": -1.4}, {"method": "revTPSS's bands alone, averaged over about 0.1 eV", "program": "VASP 6.6.1", "values": {"Sommerfeld coefficient": 1.39}, "minus_measured": {"Sommerfeld coefficient": -0.56}, "volume_above_measured_percent": -1.2}, {"method": "r²SCAN's bands alone, averaged over about 0.1 eV", "program": "our DFT code", "values": {"Sommerfeld coefficient": 1.3}, "minus_measured": {"Sommerfeld coefficient": -0.65}, "volume_above_measured_percent": 0.1, "vCPU_hours": 0.1, "longest_run": "Our DFT code, r²SCAN relaxation (6 atoms, 672 k-points, 7 steps): 12 s on 4 vCPUs (AMD EPYC)"}, {"method": "r²SCAN's bands alone, averaged over about 0.1 eV", "program": "VASP 6.6.1", "values": {"Sommerfeld coefficient": 1.3}, "minus_measured": {"Sommerfeld coefficient": -0.65}, "volume_above_measured_percent": 0.2}, {"method": "r²SCAN+D3's bands alone, averaged over about 0.1 eV", "program": "our DFT code", "values": {"Sommerfeld coefficient": 1.29}, "minus_measured": {"Sommerfeld coefficient": -0.66}, "volume_above_measured_percent": -0.9, "vCPU_hours": 0.062, "longest_run": "Our DFT code, r²SCAN+D3 single point with band energies (6 atoms, 756 k-points, bands at 584 k-points): 8 s on 4 vCPUs (AMD EPYC)"}, {"method": "r²SCAN+D4's bands alone, averaged over about 0.1 eV", "program": "our DFT code", "values": {"Sommerfeld coefficient": 1.29}, "minus_measured": {"Sommerfeld coefficient": -0.66}, "volume_above_measured_percent": -0.6, "vCPU_hours": 0.079, "longest_run": "Our DFT code, r²SCAN+D4 single point with band energies (6 atoms, 756 k-points, bands at 584 k-points): 9 s on 4 vCPUs (AMD EPYC)"}, {"method": "r²SCAN+rVV10's bands alone, averaged over about 0.1 eV", "program": "our DFT code", "values": {"Sommerfeld coefficient": 1.3}, "minus_measured": {"Sommerfeld coefficient": -0.65}, "volume_above_measured_percent": -0.4, "vCPU_hours": 0.13, "longest_run": "Our DFT code, r²SCAN+rVV10 relaxation (6 atoms, 672 k-points, 6 steps): 8 s on 16 vCPUs (Intel Xeon)"}, {"method": "SCAN's bands alone, averaged over about 0.1 eV", "program": "VASP 6.6.1", "values": {"Sommerfeld coefficient": 1.25}, "minus_measured": {"Sommerfeld coefficient": -0.7}, "volume_above_measured_percent": -1.2}]}, "without_a_value": [{"methods": ["OFR2 in VASP"], "why": "Our set-up doesn't run it."}]}